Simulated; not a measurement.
{"formula": "PbTaSe2", "space_group": "P-6m2", "property": "cell", "units": {"volume": "Å³ per atom", "a": "Å", "c": "Å"}, "notes": ["The measured volume is a single paper's, mostly at room temperature, and other papers' can differ from it by 1 or 2%.", "A calculated cell leaves out zero-point and thermal expansion, unless its method names them.", "The starting structure is a measured one from the Crystallography Open Database, with 4 atoms in the primitive cell.", "Each ground state has the lowest of a few collinear magnetic orders, which needn't be the real crystal's.", "A method without structure_from relaxed the crystal itself. Its time sums all of its runs on this crystal, with any search of magnetic orders. A method with structure_from starts from that ground state, whose runs its time leaves out, and so does one with relaxed_again_from, which then relaxes the crystal by its own method. Runs on elements and free atoms, which many crystals share, are mostly left out too. Machines differ, so like runs' times can differ severalfold. K-points are counted before symmetry."], "measured": [{"quantity": "volume", "value": 23.95, "conditions": "at an unlisted temperature", "source": "Physica B and C (Netherland) 99, 121, 1980; COD 1537921"}, {"quantity": "a", "value": 3.44, "conditions": "at an unlisted temperature", "source": "Physica B and C (Netherland) 99, 121, 1980; COD 1537921"}, {"quantity": "c", "value": 9.35, "conditions": "at an unlisted temperature", "source": "Physica B and C (Netherland) 99, 121, 1980; COD 1537921"}], "calculated": {"the local density approximation": [{"method": "LDA", "program": "our DFT code", "values": {"volume": 23.11, "a": 3.395, "c": 9.259}, "minus_measured": {"volume": -0.84, "a": -0.045, "c": -0.091}, "volume_above_measured_percent": -3.5, "magnetic_order": "none", "vCPU_hours": 0.074, "longest_run": "Our DFT code, LDA relaxation (4 atoms, 2,800 k-points, 6 steps): 25 s on 4 vCPUs (AMD EPYC)"}], "GGAs": [{"method": "AM05", "program": "VASP 6.6.1", "values": {"volume": 23.78, "a": 3.426, "c": 9.358}, "minus_measured": {"volume": -0.17, "a": -0.014, "c": 0.008}, "volume_above_measured_percent": -0.7, "magnetic_order": "none"}, {"method": "BLYP", "program": "our DFT code", "values": {"volume": 26.77, "a": 3.571, "c": 9.697}, "minus_measured": {"volume": 2.82, "a": 0.131, "c": 0.347}, "volume_above_measured_percent": 11.7, "magnetic_order": "none", "vCPU_hours": 0.15, "longest_run": "Our DFT code, BLYP relaxation (4 atoms, 2,527 k-points, 5 steps): 20 s on 4 vCPUs (AMD EPYC)"}, {"method": "PBE", "program": "our DFT code", "values": {"volume": 24.94, "a": 3.481, "c": 9.504}, "minus_measured": {"volume": 0.99, "a": 0.041, "c": 0.154}, "volume_above_measured_percent": 4.1, "magnetic_order": "none", "vCPU_hours": 0.087, "longest_run": "Our DFT code, PBE relaxation (4 atoms, 2,527 k-points, 5 steps): 22 s on 4 vCPUs (AMD EPYC)"}, {"method": "PBEsol", "program": "our DFT code", "values": {"volume": 23.69, "a": 3.423, "c": 9.342}, "minus_measured": {"volume": -0.26, "a": -0.017, "c": -0.008}, "volume_above_measured_percent": -1.1, "magnetic_order": "none", "vCPU_hours": 0.08, "longest_run": "Our DFT code, PBEsol relaxation (4 atoms, 2,527 k-points, 4 steps): 18 s on 4 vCPUs (AMD EPYC)"}, {"method": "revPBE", "program": "our DFT code", "values": {"volume": 25.52, "a": 3.506, "c": 9.587}, "minus_measured": {"volume": 1.57, "a": 0.066, "c": 0.237}, "volume_above_measured_percent": 6.5, "magnetic_order": "none", "vCPU_hours": 0.16, "longest_run": "Our DFT code, revPBE relaxation (4 atoms, 2,527 k-points, 5 steps): 23 s on 4 vCPUs (AMD EPYC)"}, {"method": "RPBE", "program": "our DFT code", "values": {"volume": 25.75, "a": 3.516, "c": 9.622}, "minus_measured": {"volume": 1.8, "a": 0.076, "c": 0.272}, "volume_above_measured_percent": 7.5, "magnetic_order": "none", "vCPU_hours": 0.15, "longest_run": "Our DFT code, RPBE relaxation (4 atoms, 2,527 k-points, 5 steps): 23 s on 4 vCPUs (AMD EPYC)"}], "GGAs with dispersion forces": [{"method": "BEEF-vdW", "program": "VASP 6.6.1", "values": {"volume": 25.34, "a": 3.497, "c": 9.569}, "minus_measured": {"volume": 1.39, "a": 0.057, "c": 0.219}, "volume_above_measured_percent": 5.8, "magnetic_order": "none"}, {"method": "optB86b-vdW", "program": "VASP 6.6.1", "values": {"volume": 24.3, "a": 3.452, "c": 9.421}, "minus_measured": {"volume": 0.35, "a": 0.012, "c": 0.071}, "volume_above_measured_percent": 1.5, "magnetic_order": "none"}, {"method": "optB88-vdW", "program": "VASP 6.6.1", "values": {"volume": 24.85, "a": 3.48, "c": 9.477}, "minus_measured": {"volume": 0.9, "a": 0.04, "c": 0.127}, "volume_above_measured_percent": 3.7, "magnetic_order": "none"}, {"method": "PBE+D3", "program": "our DFT code", "values": {"volume": 23.82, "a": 3.428, "c": 9.361}, "minus_measured": {"volume": -0.13, "a": -0.012, "c": 0.011}, "volume_above_measured_percent": -0.6, "magnetic_order": "none", "vCPU_hours": 0.081, "longest_run": "Our DFT code, PBE+D3 relaxation (4 atoms, 2,527 k-points, 4 steps): 18 s on 4 vCPUs (AMD EPYC)"}, {"method": "rev-vdW-DF2", "program": "VASP 6.6.1", "values": {"volume": 24.39, "a": 3.457, "c": 9.43}, "minus_measured": {"volume": 0.44, "a": 0.017, "c": 0.08}, "volume_above_measured_percent": 1.8, "magnetic_order": "none"}, {"method": "revPBE+D3", "program": "our DFT code", "values": {"volume": 23.4, "a": 3.404, "c": 9.323}, "minus_measured": {"volume": -0.55, "a": -0.036, "c": -0.027}, "volume_above_measured_percent": -2.3, "magnetic_order": "none", "vCPU_hours": 0.092, "longest_run": "Our DFT code, revPBE+D3 relaxation (4 atoms, 2,800 k-points, 6 steps): 24 s on 4 vCPUs (AMD EPYC)"}, {"method": "rVV10", "program": "VASP 6.6.1", "values": {"volume": 25.47, "a": 3.51, "c": 9.55}, "minus_measured": {"volume": 1.52, "a": 0.07, "c": 0.2}, "volume_above_measured_percent": 6.3, "magnetic_order": "none"}, {"method": "vdW-DF-cx", "program": "VASP 6.6.1", "values": {"volume": 23.87, "a": 3.43, "c": 9.372}, "minus_measured": {"volume": -0.08, "a": -0.01, "c": 0.022}, "volume_above_measured_percent": -0.3, "magnetic_order": "none"}, {"method": "vdW-DF2", "program": "VASP 6.6.1", "values": {"volume": 27.42, "a": 3.602, "c": 9.762}, "minus_measured": {"volume": 3.47, "a": 0.162, "c": 0.412}, "volume_above_measured_percent": 14.5, "magnetic_order": "none"}, {"method": "vdW-DF3-opt2", "program": "VASP 6.6.1", "values": {"volume": 24.27, "a": 3.451, "c": 9.414}, "minus_measured": {"volume": 0.32, "a": 0.011, "c": 0.064}, "volume_above_measured_percent": 1.3, "magnetic_order": "none"}], "meta-GGAs": [{"method": "LAK", "program": "VASP 6.6.1", "values": {"volume": 25.96, "a": 3.53, "c": 9.62}, "minus_measured": {"volume": 2.01, "a": 0.09, "c": 0.27}, "volume_above_measured_percent": 8.4, "magnetic_order": "none"}, {"method": "MS2", "program": "VASP 6.6.1", "values": {"volume": 23.91, "a": 3.433, "c": 9.37}, "minus_measured": {"volume": -0.04, "a": -0.007, "c": 0.02}, "volume_above_measured_percent": -0.2, "magnetic_order": "none"}, {"method": "OFR2", "program": "VASP 6.6.1", "values": {"volume": 23.79, "a": 3.434, "c": 9.314}, "minus_measured": {"volume": -0.16, "a": -0.006, "c": -0.036}, "volume_above_measured_percent": -0.7, "magnetic_order": "none"}, {"method": "revTPSS", "program": "VASP 6.6.1", "values": {"volume": 23.97, "a": 3.43, "c": 9.412}, "minus_measured": {"volume": 0.02, "a": -0.01, "c": 0.062}, "volume_above_measured_percent": 0.1, "magnetic_order": "none"}, {"method": "r²SCAN", "program": "our DFT code", "values": {"volume": 24.51, "a": 3.468, "c": 9.415}, "minus_measured": {"volume": 0.56, "a": 0.028, "c": 0.065}, "volume_above_measured_percent": 2.3, "magnetic_order": "none", "vCPU_hours": 0.2, "longest_run": "Our DFT code, r²SCAN single point with density of states (4 atoms, 1,734 k-points): 22 s on 4 vCPUs (AMD EPYC)"}, {"method": "r²SCAN", "program": "VASP 6.6.1", "values": {"volume": 24.51, "a": 3.469, "c": 9.409}, "minus_measured": {"volume": 0.56, "a": 0.029, "c": 0.059}, "volume_above_measured_percent": 2.3, "magnetic_order": "none"}, {"method": "r²SCAN+D3", "program": "our DFT code", "values": {"volume": 24.03, "a": 3.444, "c": 9.354}, "minus_measured": {"volume": 0.08, "a": 0.004, "c": 0.004}, "volume_above_measured_percent": 0.3, "magnetic_order": "none", "vCPU_hours": 0.16, "longest_run": "Our DFT code, r²SCAN+D3 relaxation (4 atoms, 2,527 k-points, 4 steps): 18 s on 16 vCPUs (AMD EPYC)"}, {"method": "r²SCAN+D4", "program": "our DFT code", "values": {"volume": 24.23, "a": 3.454, "c": 9.379}, "minus_measured": {"volume": 0.28, "a": 0.014, "c": 0.029}, "volume_above_measured_percent": 1.2, "magnetic_order": "none", "vCPU_hours": 0.11, "longest_run": "Our DFT code, r²SCAN+D4 single point with band energies (4 atoms, 720 k-points, bands at 184 k-points): 16 s on 4 vCPUs (AMD EPYC)"}, {"method": "r²SCAN+rVV10", "program": "our DFT code", "values": {"volume": 24.08, "a": 3.447, "c": 9.361}, "minus_measured": {"volume": 0.13, "a": 0.007, "c": 0.011}, "volume_above_measured_percent": 0.5, "magnetic_order": "none", "vCPU_hours": 0.14, "longest_run": "Our DFT code, r²SCAN+rVV10 single point with density of states (4 atoms, 1,734 k-points): 16 s on 4 vCPUs (AMD EPYC)"}, {"method": "SCAN", "program": "VASP 6.6.1", "values": {"volume": 24.22, "a": 3.45, "c": 9.396}, "minus_measured": {"volume": 0.27, "a": 0.01, "c": 0.046}, "volume_above_measured_percent": 1.1, "magnetic_order": "none"}], "hybrid functionals": [{"method": "B3LYP", "program": "our DFT code", "values": {"volume": 25.69, "a": 3.528, "c": 9.532}, "minus_measured": {"volume": 1.74, "a": 0.088, "c": 0.182}, "volume_above_measured_percent": 7.3, "magnetic_order": "ferromagnetic, too faint to trust", "vCPU_hours": 4.1, "longest_run": "Our DFT code, B3LYP relaxation (4 atoms, 324 k-points, spin-polarised, 6 steps): 5.9 min on 16 vCPUs (AMD EPYC)"}, {"method": "HSE06", "program": "our DFT code", "values": {"volume": 24.25, "a": 3.45, "c": 9.409}, "minus_measured": {"volume": 0.3, "a": 0.01, "c": 0.059}, "volume_above_measured_percent": 1.2, "magnetic_order": "ferromagnetic, too faint to trust", "vCPU_hours": 3.4, "longest_run": "Our DFT code, HSE06 relaxation (4 atoms, 324 k-points, spin-polarised, 4 steps): 6.7 min on 16 vCPUs (Intel Xeon)"}, {"method": "HSE06+D3", "program": "our DFT code", "values": {"volume": 22.94, "a": 3.383, "c": 9.256}, "minus_measured": {"volume": -1.01, "a": -0.057, "c": -0.094}, "volume_above_measured_percent": -4.2, "magnetic_order": "ferromagnetic, too faint to trust", "vCPU_hours": 4.8, "longest_run": "Our DFT code, HSE06+D3 relaxation (4 atoms, 324 k-points, spin-polarised, 6 steps): 9.8 min on 16 vCPUs (Intel Xeon)"}, {"method": "HSEsol", "program": "our DFT code", "values": {"volume": 23.51, "a": 3.413, "c": 9.32}, "minus_measured": {"volume": -0.44, "a": -0.027, "c": -0.03}, "volume_above_measured_percent": -1.9, "magnetic_order": "ferromagnetic, too faint to trust", "vCPU_hours": 6.2, "longest_run": "Our DFT code, HSEsol relaxation (4 atoms, 324 k-points, spin-polarised, 6 steps): 8.8 min on 16 vCPUs (Intel Xeon)"}, {"method": "PBE0", "program": "our DFT code", "values": {"volume": 24.2, "a": 3.447, "c": 9.41}, "minus_measured": {"volume": 0.25, "a": 0.007, "c": 0.06}, "volume_above_measured_percent": 1.0, "magnetic_order": "ferromagnetic, too faint to trust", "vCPU_hours": 3.0, "longest_run": "Our DFT code, PBE0 relaxation (4 atoms, 324 k-points, spin-polarised, 5 steps): 4.7 min on 16 vCPUs (AMD EPYC)"}, {"method": "r²SCAN0", "program": "our DFT code", "values": {"volume": 24.05, "a": 3.443, "c": 9.371}, "minus_measured": {"volume": 0.1, "a": 0.003, "c": 0.021}, "volume_above_measured_percent": 0.4, "magnetic_order": "ferromagnetic, too faint to trust", "vCPU_hours": 3.8, "longest_run": "Our DFT code, r²SCAN0 relaxation (4 atoms, 324 k-points, spin-polarised, 5 steps): 5.0 min on 16 vCPUs (AMD EPYC)"}, {"method": "r²SCANh", "program": "our DFT code", "values": {"volume": 24.31, "a": 3.456, "c": 9.402}, "minus_measured": {"volume": 0.36, "a": 0.016, "c": 0.052}, "volume_above_measured_percent": 1.5, "magnetic_order": "ferromagnetic, too faint to trust", "vCPU_hours": 2.5, "longest_run": "Our DFT code, r²SCANh relaxation (4 atoms, 324 k-points, spin-polarised, 4 steps): 2.6 min on 16 vCPUs (AMD EPYC)"}]}}